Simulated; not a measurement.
{"formula": "ZrAg", "space_group": "P4/nmm", "property": "cell", "units": {"volume": "Å³ per atom", "a": "Å", "c": "Å"}, "notes": ["The measured volume is a single paper's, mostly at room temperature, and other papers' can differ from it by 1 or 2%.", "A calculated cell leaves out zero-point and thermal expansion, unless its method names them.", "The starting structure is a measured one from the Crystallography Open Database, with 4 atoms in the primitive cell.", "A method without structure_from relaxed the crystal itself. Its time sums all of its runs on this crystal, with any search of magnetic orders. A method with structure_from starts from that ground state, whose runs its time leaves out, and so does one with relaxed_again_from, which then relaxes the crystal by its own method. Runs on elements and free atoms, which many crystals share, are mostly left out too. Machines differ, so like runs' times can differ severalfold. K-points are counted before symmetry."], "measured": [{"quantity": "volume", "value": 19.85, "conditions": "at an unlisted temperature", "source": "Acta Chemica Scandinavica, 1952; COD 1509569"}, {"quantity": "a", "value": 3.468, "conditions": "at an unlisted temperature", "source": "Acta Chemica Scandinavica, 1952; COD 1509569"}, {"quantity": "c", "value": 6.603, "conditions": "at an unlisted temperature", "source": "Acta Chemica Scandinavica, 1952; COD 1509569"}], "calculated": {"learned potentials": [{"method": "MACE-MPA-0 (a learned potential that was trained on PBE), at its own relaxed structure and not DFT's", "program": "UPET 0.3.1; MACE 0.3.16; ASE 3.30", "calculation": "a look by learned potentials", "values": {"volume": 20.1}, "minus_measured": {"volume": 0.25}, "vCPU_hours": 0.27, "longest_run": "The learned potentials MACE-MPA-0, PET-MAD, PET-OMat and PET-OMATPES, relaxation in each (7 atoms): 29 s on 4 vCPUs (Intel Xeon)", "time_is_shared_with": ["PET-MAD", "PET-OMATPES", "PET-OMat"]}, {"method": "PET-MAD (a learned potential that was trained on r²SCAN), at its own relaxed structure and not DFT's", "program": "UPET 0.3.1; MACE 0.3.16; ASE 3.30", "calculation": "a look by learned potentials", "values": {"volume": 20.13}, "minus_measured": {"volume": 0.28}, "vCPU_hours": 0.27, "longest_run": "The learned potentials MACE-MPA-0, PET-MAD, PET-OMat and PET-OMATPES, relaxation in each (7 atoms): 29 s on 4 vCPUs (Intel Xeon)", "time_is_shared_with": ["PET-OMATPES", "PET-OMat", "MACE-MPA-0"]}, {"method": "PET-OMat (a learned potential that was trained on PBE), at its own relaxed structure and not DFT's", "program": "UPET 0.3.1; MACE 0.3.16; ASE 3.30", "calculation": "a look by learned potentials", "values": {"volume": 20.27}, "minus_measured": {"volume": 0.42}, "vCPU_hours": 0.27, "longest_run": "The learned potentials MACE-MPA-0, PET-MAD, PET-OMat and PET-OMATPES, relaxation in each (7 atoms): 29 s on 4 vCPUs (Intel Xeon)", "time_is_shared_with": ["PET-MAD", "PET-OMATPES", "MACE-MPA-0"]}, {"method": "PET-OMATPES (a learned potential that was trained on r²SCAN), at its own relaxed structure and not DFT's", "program": "UPET 0.3.1; MACE 0.3.16; ASE 3.30", "calculation": "a look by learned potentials", "values": {"volume": 20.03}, "minus_measured": {"volume": 0.18}, "vCPU_hours": 0.27, "longest_run": "The learned potentials MACE-MPA-0, PET-MAD, PET-OMat and PET-OMATPES, relaxation in each (7 atoms): 29 s on 4 vCPUs (Intel Xeon)", "time_is_shared_with": ["PET-MAD", "PET-OMat", "MACE-MPA-0"]}], "the local density approximation": [{"method": "LDA", "program": "our DFT code", "values": {"volume": 18.81, "a": 3.416, "c": 6.449}, "minus_measured": {"volume": -1.04, "a": -0.052, "c": -0.154}, "volume_above_measured_percent": -5.3, "vCPU_hours": 0.061, "longest_run": "Our DFT code, LDA relaxation (4 atoms, 2,744 k-points, 5 steps): 19 s on 4 vCPUs (AMD EPYC)"}], "GGAs": [{"method": "BLYP", "program": "our DFT code", "values": {"volume": 21.29, "a": 3.554, "c": 6.743}, "minus_measured": {"volume": 1.44, "a": 0.086, "c": 0.14}, "volume_above_measured_percent": 7.2, "vCPU_hours": 0.06, "longest_run": "Our DFT code, BLYP relaxation (4 atoms, 2,366 k-points, 5 steps): 18 s on 4 vCPUs (AMD EPYC)"}, {"method": "PBE", "program": "VASP 6.6.1", "values": {"volume": 20.29, "a": 3.497, "c": 6.639}, "minus_measured": {"volume": 0.44, "a": 0.029, "c": 0.036}, "volume_above_measured_percent": 2.2}, {"method": "PBE", "program": "our DFT code", "values": {"volume": 20.29, "a": 3.495, "c": 6.643}, "minus_measured": {"volume": 0.44, "a": 0.027, "c": 0.04}, "volume_above_measured_percent": 2.2, "vCPU_hours": 0.06, "longest_run": "Our DFT code, PBE relaxation (4 atoms, 2,560 k-points, 5 steps): 19 s on 4 vCPUs (AMD EPYC)"}, {"method": "PBEsol", "program": "our DFT code", "values": {"volume": 19.37, "a": 3.446, "c": 6.524}, "minus_measured": {"volume": -0.48, "a": -0.022, "c": -0.079}, "volume_above_measured_percent": -2.4, "vCPU_hours": 0.064, "longest_run": "Our DFT code, PBEsol relaxation (4 atoms, 2,700 k-points, 5 steps): 23 s on 4 vCPUs (AMD EPYC)"}, {"method": "PBEsol", "program": "VASP 6.6.1", "values": {"volume": 19.38, "a": 3.446, "c": 6.525}, "minus_measured": {"volume": -0.47, "a": -0.022, "c": -0.078}, "volume_above_measured_percent": -2.4}, {"method": "revPBE", "program": "our DFT code", "values": {"volume": 20.7, "a": 3.516, "c": 6.699}, "minus_measured": {"volume": 0.85, "a": 0.048, "c": 0.096}, "volume_above_measured_percent": 4.3, "vCPU_hours": 0.058, "longest_run": "Our DFT code, revPBE relaxation (4 atoms, 2,560 k-points, 5 steps): 16 s on 4 vCPUs (AMD EPYC)"}, {"method": "RPBE", "program": "our DFT code", "values": {"volume": 20.87, "a": 3.524, "c": 6.719}, "minus_measured": {"volume": 1.02, "a": 0.056, "c": 0.116}, "volume_above_measured_percent": 5.1, "vCPU_hours": 0.13, "longest_run": "Our DFT code, RPBE relaxation (4 atoms, 2,366 k-points, 5 steps): 22 s on 4 vCPUs (AMD EPYC)"}], "GGAs with dispersion forces": [{"method": "BEEF-vdW", "program": "VASP 6.6.1", "values": {"volume": 20.66, "a": 3.506, "c": 6.721}, "minus_measured": {"volume": 0.81, "a": 0.038, "c": 0.118}, "volume_above_measured_percent": 4.0}, {"method": "optB86b-vdW", "program": "VASP 6.6.1", "values": {"volume": 19.75, "a": 3.468, "c": 6.568}, "minus_measured": {"volume": -0.1, "a": 0.0, "c": -0.035}, "volume_above_measured_percent": -0.5}, {"method": "optB88-vdW", "program": "VASP 6.6.1", "values": {"volume": 20.11, "a": 3.489, "c": 6.606}, "minus_measured": {"volume": 0.26, "a": 0.021, "c": 0.003}, "volume_above_measured_percent": 1.3}, {"method": "PBE+D3", "program": "our DFT code", "values": {"volume": 19.46, "a": 3.449, "c": 6.545}, "minus_measured": {"volume": -0.39, "a": -0.019, "c": -0.058}, "volume_above_measured_percent": -2.0, "vCPU_hours": 0.064, "longest_run": "Our DFT code, PBE+D3 relaxation (4 atoms, 2,700 k-points, 5 steps): 20 s on 4 vCPUs (AMD EPYC)"}, {"method": "rev-vdW-DF2", "program": "VASP 6.6.1", "values": {"volume": 19.82, "a": 3.473, "c": 6.574}, "minus_measured": {"volume": -0.03, "a": 0.005, "c": -0.029}, "volume_above_measured_percent": -0.2}, {"method": "revPBE+D3", "program": "our DFT code", "values": {"volume": 19.13, "a": 3.426, "c": 6.519}, "minus_measured": {"volume": -0.72, "a": -0.042, "c": -0.084}, "volume_above_measured_percent": -3.7, "vCPU_hours": 0.064, "longest_run": "Our DFT code, revPBE+D3 relaxation (4 atoms, 2,744 k-points, 5 steps): 19 s on 4 vCPUs (AMD EPYC)"}, {"method": "rVV10", "program": "VASP 6.6.1", "values": {"volume": 20.62, "a": 3.514, "c": 6.679}, "minus_measured": {"volume": 0.77, "a": 0.046, "c": 0.076}, "volume_above_measured_percent": 3.8}, {"method": "vdW-DF-cx", "program": "VASP 6.6.1", "values": {"volume": 19.47, "a": 3.452, "c": 6.535}, "minus_measured": {"volume": -0.38, "a": -0.016, "c": -0.068}, "volume_above_measured_percent": -2.0}, {"method": "vdW-DF2", "program": "VASP 6.6.1", "values": {"volume": 21.88, "a": 3.58, "c": 6.826}, "minus_measured": {"volume": 2.03, "a": 0.112, "c": 0.223}, "volume_above_measured_percent": 10.2}, {"method": "vdW-DF3-opt2", "program": "VASP 6.6.1", "values": {"volume": 19.74, "a": 3.469, "c": 6.563}, "minus_measured": {"volume": -0.11, "a": 0.001, "c": -0.04}, "volume_above_measured_percent": -0.6}], "meta-GGAs": [{"method": "LAK", "program": "VASP 6.6.1", "values": {"volume": 21.4, "a": 3.543, "c": 6.818}, "minus_measured": {"volume": 1.55, "a": 0.075, "c": 0.215}, "volume_above_measured_percent": 7.8}, {"method": "MS2", "program": "VASP 6.6.1", "values": {"volume": 19.69, "a": 3.463, "c": 6.568}, "minus_measured": {"volume": -0.16, "a": -0.005, "c": -0.035}, "volume_above_measured_percent": -0.8}, {"method": "OFR2", "program": "VASP 6.6.1", "values": {"volume": 19.64, "a": 3.458, "c": 6.569}, "minus_measured": {"volume": -0.21, "a": -0.01, "c": -0.034}, "volume_above_measured_percent": -1.1}, {"method": "revTPSS", "program": "VASP 6.6.1", "values": {"volume": 19.54, "a": 3.453, "c": 6.556}, "minus_measured": {"volume": -0.31, "a": -0.015, "c": -0.047}, "volume_above_measured_percent": -1.6}, {"method": "r²SCAN", "program": "our DFT code", "values": {"volume": 20.0, "a": 3.48, "c": 6.607}, "minus_measured": {"volume": 0.15, "a": 0.012, "c": 0.004}, "volume_above_measured_percent": 0.7, "vCPU_hours": 0.12, "longest_run": "Our DFT code, r²SCAN single point with band energies (4 atoms, 512 k-points, bands at 256 k-points): 19 s on 4 vCPUs (AMD EPYC)"}, {"method": "r²SCAN", "program": "VASP 6.6.1", "values": {"volume": 20.01, "a": 3.481, "c": 6.605}, "minus_measured": {"volume": 0.16, "a": 0.013, "c": 0.002}, "volume_above_measured_percent": 0.8}, {"method": "r²SCAN", "program": "ABINIT 10.8.3", "values": {"volume": 20.0, "a": 3.48, "c": 6.606}, "minus_measured": {"volume": 0.15, "a": 0.012, "c": 0.003}, "volume_above_measured_percent": 0.7}, {"method": "r²SCAN+D3", "program": "our DFT code", "values": {"volume": 19.63, "a": 3.458, "c": 6.567}, "minus_measured": {"volume": -0.22, "a": -0.01, "c": -0.036}, "volume_above_measured_percent": -1.1, "vCPU_hours": 0.1, "longest_run": "Our DFT code, r²SCAN+D3 single point with band energies (4 atoms, 512 k-points, bands at 256 k-points): 21 s on 4 vCPUs (AMD EPYC)"}, {"method": "r²SCAN+D4", "program": "our DFT code", "values": {"volume": 19.86, "a": 3.471, "c": 6.592}, "minus_measured": {"volume": 0.01, "a": 0.003, "c": -0.011}, "volume_above_measured_percent": 0.0, "vCPU_hours": 0.092, "longest_run": "Our DFT code, r²SCAN+D4 single point with band energies (4 atoms, 512 k-points, bands at 256 k-points): 20 s on 4 vCPUs (AMD EPYC)"}, {"method": "r²SCAN+rVV10", "program": "our DFT code", "values": {"volume": 19.75, "a": 3.466, "c": 6.578}, "minus_measured": {"volume": -0.1, "a": -0.002, "c": -0.025}, "volume_above_measured_percent": -0.5, "vCPU_hours": 0.13, "longest_run": "Our DFT code, r²SCAN+rVV10 single point with band energies (4 atoms, 512 k-points, bands at 256 k-points): 22 s on 4 vCPUs (AMD EPYC)"}, {"method": "r²SCAN-L", "program": "VASP 6.6.1", "values": {"volume": 20.22, "a": 3.486, "c": 6.653}, "minus_measured": {"volume": 0.37, "a": 0.018, "c": 0.05}, "volume_above_measured_percent": 1.8}, {"method": "SCAN", "program": "VASP 6.6.1", "values": {"volume": 19.84, "a": 3.481, "c": 6.547}, "minus_measured": {"volume": -0.01, "a": 0.013, "c": -0.056}, "volume_above_measured_percent": -0.1}], "hybrid functionals": [{"method": "B3LYP", "program": "our DFT code", "values": {"volume": 20.87, "a": 3.522, "c": 6.731}, "minus_measured": {"volume": 1.02, "a": 0.054, "c": 0.128}, "volume_above_measured_percent": 5.1, "vCPU_hours": 0.8, "longest_run": "Our DFT code, B3LYP relaxation (4 atoms, 405 k-points, 6 steps): 2.5 min on 16 vCPUs (AMD EPYC)"}, {"method": "HSE06", "program": "our DFT code", "values": {"volume": 20.09, "a": 3.485, "c": 6.618}, "minus_measured": {"volume": 0.24, "a": 0.017, "c": 0.015}, "volume_above_measured_percent": 1.2, "vCPU_hours": 0.88, "longest_run": "Our DFT code, HSE06 relaxation (4 atoms, 405 k-points, 4 steps): 2.8 min on 16 vCPUs (AMD EPYC)"}, {"method": "HSE06", "program": "VASP 6.6.1", "values": {"volume": 20.04, "a": 3.465, "c": 6.677}, "minus_measured": {"volume": 0.19, "a": -0.003, "c": 0.074}, "volume_above_measured_percent": 1.0}, {"method": "HSE06+D3", "program": "our DFT code", "values": {"volume": 18.96, "a": 3.418, "c": 6.494}, "minus_measured": {"volume": -0.89, "a": -0.05, "c": -0.109}, "volume_above_measured_percent": -4.5, "vCPU_hours": 0.86, "longest_run": "Our DFT code, HSE06+D3 relaxation (4 atoms, 405 k-points, 5 steps): 2.7 min on 16 vCPUs (Intel Xeon)"}, {"method": "HSEsol", "program": "our DFT code", "values": {"volume": 19.47, "a": 3.45, "c": 6.544}, "minus_measured": {"volume": -0.38, "a": -0.018, "c": -0.059}, "volume_above_measured_percent": -1.9, "vCPU_hours": 0.84, "longest_run": "Our DFT code, HSEsol relaxation (4 atoms, 405 k-points, 5 steps): 2.7 min on 16 vCPUs (AMD EPYC)"}, {"method": "PBE0", "program": "our DFT code", "values": {"volume": 20.09, "a": 3.49, "c": 6.6}, "minus_measured": {"volume": 0.24, "a": 0.022, "c": -0.003}, "volume_above_measured_percent": 1.2, "vCPU_hours": 1.0, "longest_run": "Our DFT code, PBE0 relaxation (4 atoms, 405 k-points, 4 steps): 3.4 min on 16 vCPUs (Intel Xeon)"}, {"method": "r²SCAN0", "program": "our DFT code", "values": {"volume": 19.94, "a": 3.483, "c": 6.577}, "minus_measured": {"volume": 0.09, "a": 0.015, "c": -0.026}, "volume_above_measured_percent": 0.5, "vCPU_hours": 0.8, "longest_run": "Our DFT code, r²SCAN0 relaxation (4 atoms, 405 k-points, 6 steps): 2.5 min on 16 vCPUs (AMD EPYC)"}, {"method": "r²SCANh", "program": "our DFT code", "values": {"volume": 19.98, "a": 3.48, "c": 6.598}, "minus_measured": {"volume": 0.13, "a": 0.012, "c": -0.005}, "volume_above_measured_percent": 0.6, "vCPU_hours": 0.86, "longest_run": "Our DFT code, r²SCANh relaxation (4 atoms, 405 k-points, 4 steps): 2.7 min on 16 vCPUs (AMD EPYC)"}]}, "without_a_value": [{"methods": ["AM05 in VASP"], "why": "It gave no result. The electrons did not reach self-consistency."}]}